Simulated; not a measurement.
{"formula": "ScRh", "space_group": "Pm-3m", "property": "formation and cohesive energy", "units": {"formation energy": "eV per atom", "cohesive energy": "eV per atom"}, "notes": ["A measured enthalpy of formation is usually for about 298 K, and from the elements in their standard states. It includes zero-point motion and the heat that the compound and its elements take up from 0 K, which a calculated formation energy leaves out.", "The measured volume is a single paper's, mostly at room temperature, and other papers' can differ from it by 1 or 2%.", "The starting structure is a measured one from the Crystallography Open Database, with 2 atoms in the primitive cell.", "A method without structure_from relaxed the crystal itself. Its time sums all of its runs on this crystal, with any search of magnetic orders. A method with structure_from starts from that ground state, whose runs its time leaves out, and so does one with relaxed_again_from, which then relaxes the crystal by its own method. Runs on elements and free atoms, which many crystals share, are mostly left out too. Machines differ, so like runs' times can differ severalfold. K-points are counted before symmetry."], "measured": [{"quantity": "enthalpy of formation", "value": -0.979, "conditions": "give or take 0.016, by direct synthesis calorimetry, taken here to be of the form with space group Pm-3m", "source": "Selhaoui and Kleppa, Journal of Alloys and Compounds, 1993"}, {"quantity": "cohesive energy", "value": 5.82, "conditions": "as an enthalpy, which we made from the first enthalpy of formation above and the elements' measured enthalpies of atomisation at 298 K", "source": "for the elements, McBride et al., NASA Glenn Coefficients for Calculating Thermodynamic Properties of Individual Species, 2002; Li, A Compendium of Geochemistry, 2000, Table I-2, mostly from the NBS tables of 1982", "remark": "Vibrations, and the free atoms' spin–orbit coupling, usually put such a value below the cohesive energy that is calculated without them, most of all with light or with heavy elements."}], "calculated": {"learned potentials": [{"method": "MACE-MPA-0 (a learned potential that was trained on PBE), at its own relaxed structure and not DFT's", "program": "UPET 0.3.1; MACE 0.3.16; ASE 3.30", "values": {"formation energy": -1.024}, "minus_measured": {"formation energy": -0.045}, "vCPU_hours": 0.17, "longest_run": "The learned potentials MACE-MPA-0, PET-MAD, PET-OMat and PET-OMATPES, relaxation in each (2 atoms): 26 s on 4 vCPUs (AMD EPYC)", "time_is_shared_with": ["PET-MAD", "PET-OMATPES", "PET-OMat"]}, {"method": "PET-MAD (a learned potential that was trained on r²SCAN), at its own relaxed structure and not DFT's", "program": "UPET 0.3.1; MACE 0.3.16; ASE 3.30", "values": {"formation energy": -1.095}, "minus_measured": {"formation energy": -0.116}, "vCPU_hours": 0.17, "longest_run": "The learned potentials MACE-MPA-0, PET-MAD, PET-OMat and PET-OMATPES, relaxation in each (2 atoms): 26 s on 4 vCPUs (AMD EPYC)", "time_is_shared_with": ["PET-OMATPES", "PET-OMat", "MACE-MPA-0"]}, {"method": "PET-OMat (a learned potential that was trained on PBE), at its own relaxed structure and not DFT's", "program": "UPET 0.3.1; MACE 0.3.16; ASE 3.30", "values": {"formation energy": -1.002}, "minus_measured": {"formation energy": -0.023}, "vCPU_hours": 0.17, "longest_run": "The learned potentials MACE-MPA-0, PET-MAD, PET-OMat and PET-OMATPES, relaxation in each (2 atoms): 26 s on 4 vCPUs (AMD EPYC)", "time_is_shared_with": ["PET-MAD", "PET-OMATPES", "MACE-MPA-0"]}, {"method": "PET-OMATPES (a learned potential that was trained on r²SCAN), at its own relaxed structure and not DFT's", "program": "UPET 0.3.1; MACE 0.3.16; ASE 3.30", "values": {"formation energy": -1.08}, "minus_measured": {"formation energy": -0.101}, "vCPU_hours": 0.17, "longest_run": "The learned potentials MACE-MPA-0, PET-MAD, PET-OMat and PET-OMATPES, relaxation in each (2 atoms): 26 s on 4 vCPUs (AMD EPYC)", "time_is_shared_with": ["PET-MAD", "PET-OMat", "MACE-MPA-0"]}], "the local density approximation": [{"method": "LDA", "program": "our DFT code", "notes": ["Its PAW files were made for PBE, and in tests two programs' LDA formation energies typically differed by 0.01 eV per atom, and by 0.02 in oxides."], "values": {"formation energy": -1.035}, "minus_measured": {"formation energy": -0.056}, "volume_above_measured_percent": -4.7, "vCPU_hours": 0.034, "longest_run": "Our DFT code, LDA relaxation (2 atoms, 6,912 k-points, 2 steps): 6 s on 4 vCPUs (Intel Xeon)"}], "GGAs": [{"method": "AM05", "program": "VASP 6.6.1", "values": {"formation energy": -0.97}, "minus_measured": {"formation energy": 0.009}, "volume_above_measured_percent": -1.8}, {"method": "BLYP", "program": "our DFT code", "values": {"formation energy": -1.105}, "minus_measured": {"formation energy": -0.126}, "volume_above_measured_percent": 6.2, "vCPU_hours": 0.036, "longest_run": "Our DFT code, BLYP relaxation (2 atoms, 6,912 k-points, 4 steps): 6 s on 4 vCPUs (Intel Xeon)"}, {"method": "PBE", "program": "VASP 6.6.1", "values": {"formation energy": -1.009}, "minus_measured": {"formation energy": -0.03}, "volume_above_measured_percent": 2.4}, {"method": "PBE", "program": "our DFT code", "values": {"formation energy": -1.008}, "minus_measured": {"formation energy": -0.029}, "volume_above_measured_percent": 2.4, "vCPU_hours": 0.046, "longest_run": "Our DFT code, PBE relaxation (2 atoms, 6,912 k-points, 2 steps): 10 s on 4 vCPUs (Intel Xeon)"}, {"method": "PBEsol", "program": "our DFT code", "values": {"formation energy": -1.003}, "minus_measured": {"formation energy": -0.024}, "volume_above_measured_percent": -1.7, "vCPU_hours": 0.057, "longest_run": "Our DFT code, PBEsol relaxation (2 atoms, 6,912 k-points, 4 steps): 15 s on 4 vCPUs (Intel Xeon)"}, {"method": "PBEsol", "program": "VASP 6.6.1", "values": {"formation energy": -1.003}, "minus_measured": {"formation energy": -0.024}, "volume_above_measured_percent": -1.7}, {"method": "revPBE", "program": "our DFT code", "notes": ["Its formation energy is from hcp Sc (space group P6_3/mmc, ferromagnetic in revPBE, unlike the real metal) and fcc Rh (space group Fm-3m)."], "values": {"formation energy": -0.994}, "minus_measured": {"formation energy": -0.015}, "volume_above_measured_percent": 4.3, "vCPU_hours": 0.057, "longest_run": "Our DFT code, revPBE relaxation (2 atoms, 6,912 k-points, 4 steps): 15 s on 4 vCPUs (Intel Xeon)"}, {"method": "RPBE", "program": "our DFT code", "notes": ["Its formation energy is from hcp Sc (space group P6_3/mmc, ferromagnetic in RPBE, unlike the real metal) and fcc Rh (space group Fm-3m)."], "values": {"formation energy": -0.989}, "minus_measured": {"formation energy": -0.01}, "volume_above_measured_percent": 5.0, "vCPU_hours": 0.053, "longest_run": "Our DFT code, RPBE relaxation (2 atoms, 6,912 k-points, 4 steps): 16 s on 4 vCPUs (Intel Xeon)"}], "GGAs with dispersion forces": [{"method": "BEEF-vdW", "program": "VASP 6.6.1", "notes": ["Its formation energy is from hcp Sc (space group P6_3/mmc, ferromagnetic in BEEF-vdW, unlike the real metal) and fcc Rh (space group Fm-3m)."], "values": {"formation energy": -1.032}, "minus_measured": {"formation energy": -0.053}, "volume_above_measured_percent": 3.2}, {"method": "optB86b-vdW", "program": "VASP 6.6.1", "values": {"formation energy": -1.038}, "minus_measured": {"formation energy": -0.059}, "volume_above_measured_percent": -0.2}, {"method": "optB88-vdW", "program": "VASP 6.6.1", "values": {"formation energy": -1.08}, "minus_measured": {"formation energy": -0.101}, "volume_above_measured_percent": 1.2}, {"method": "PBE+D3", "program": "our DFT code", "values": {"formation energy": -1.046}, "minus_measured": {"formation energy": -0.067}, "volume_above_measured_percent": -1.6, "vCPU_hours": 0.048, "longest_run": "Our DFT code, PBE+D3 relaxation (2 atoms, 6,912 k-points, 4 steps): 13 s on 4 vCPUs (Intel Xeon)"}, {"method": "rev-vdW-DF2", "program": "VASP 6.6.1", "values": {"formation energy": -1.038}, "minus_measured": {"formation energy": -0.059}, "volume_above_measured_percent": 0.0}, {"method": "revPBE+D3", "program": "our DFT code", "values": {"formation energy": -1.062}, "minus_measured": {"formation energy": -0.083}, "volume_above_measured_percent": -3.2, "vCPU_hours": 0.038, "longest_run": "Our DFT code, revPBE+D3 relaxation (2 atoms, 6,912 k-points, 4 steps): 8 s on 4 vCPUs (Intel Xeon)"}, {"method": "rVV10", "program": "VASP 6.6.1", "values": {"formation energy": -1.027}, "minus_measured": {"formation energy": -0.048}, "volume_above_measured_percent": 3.8}, {"method": "vdW-DF-cx", "program": "VASP 6.6.1", "values": {"formation energy": -1.022}, "minus_measured": {"formation energy": -0.043}, "volume_above_measured_percent": -1.4}, {"method": "vdW-DF2", "program": "VASP 6.6.1", "values": {"formation energy": -1.099}, "minus_measured": {"formation energy": -0.12}, "volume_above_measured_percent": 8.6}, {"method": "vdW-DF3-opt2", "program": "VASP 6.6.1", "values": {"formation energy": -1.04}, "minus_measured": {"formation energy": -0.061}, "volume_above_measured_percent": -0.4}, {"method": "BEEF-vdW, with its ensemble's spread", "program": "VASP 6.6.1", "relaxed_again_from": "r²SCAN", "uncertainty_of_the_calculation": {"formation energy": 0.11}, "values": {"formation energy": -1.032}, "minus_measured": {"formation energy": -0.053}}], "meta-GGAs": [{"method": "LAK", "program": "VASP 6.6.1", "notes": ["Its formation energy is from hcp Sc (space group P6_3/mmc, ferromagnetic in LAK, unlike the real metal) and fcc Rh (space group Fm-3m)."], "values": {"formation energy": -1.064}, "minus_measured": {"formation energy": -0.085}, "volume_above_measured_percent": 4.8}, {"method": "MS2", "program": "VASP 6.6.1", "notes": ["Its formation energy is from hcp Sc (space group P6_3/mmc, ferromagnetic in MS2, unlike the real metal) and fcc Rh (space group Fm-3m)."], "values": {"formation energy": -0.992}, "minus_measured": {"formation energy": -0.013}, "volume_above_measured_percent": 0.2}, {"method": "revTPSS", "program": "VASP 6.6.1", "notes": ["In our tests this functional took one or more elements, which it isn't run on, to energies that seem too low by over 0.1 eV per atom. A compound could do the same."], "values": {"formation energy": -0.976}, "minus_measured": {"formation energy": 0.003}, "volume_above_measured_percent": -0.8}, {"method": "r²SCAN", "program": "our DFT code", "notes": ["Its formation energy is from hcp Sc (space group P6_3/mmc, ferromagnetic in r²SCAN, unlike the real metal; the moments lower it by about 40 meV per atom) and fcc Rh (space group Fm-3m)."], "values": {"formation energy": -1.075, "cohesive energy": 5.81}, "minus_measured": {"formation energy": -0.096, "cohesive energy": -0.01}, "volume_above_measured_percent": 0.6, "vCPU_hours": 0.042, "longest_run": "Our DFT code, r²SCAN relaxation (2 atoms, 6,912 k-points, 4 steps): 8 s on 4 vCPUs (Intel Xeon)"}, {"method": "r²SCAN", "program": "VASP 6.6.1", "notes": ["Its formation energy is from hcp Sc (space group P6_3/mmc, ferromagnetic in r²SCAN, unlike the real metal; the moments lower it by about 40 meV per atom) and fcc Rh (space group Fm-3m)."], "values": {"formation energy": -1.077, "cohesive energy": 5.8}, "minus_measured": {"formation energy": -0.098, "cohesive energy": -0.02}, "volume_above_measured_percent": 0.6}, {"method": "r²SCAN", "program": "ABINIT 10.8.3", "notes": ["Its formation energy is from hcp Sc (space group P6_3/mmc, ferromagnetic in r²SCAN, unlike the real metal; the moments lower it by about 40 meV per atom) and fcc Rh (space group Fm-3m)."], "values": {"formation energy": -1.078}, "minus_measured": {"formation energy": -0.099}, "volume_above_measured_percent": 0.8}, {"method": "r²SCAN+D3", "program": "our DFT code", "notes": ["Its formation energy is from hcp Sc (space group P6_3/mmc, ferromagnetic in r²SCAN+D3, unlike the real metal; the moments lower it by about 40 meV per atom) and fcc Rh (space group Fm-3m)."], "values": {"formation energy": -1.095}, "minus_measured": {"formation energy": -0.116}, "volume_above_measured_percent": -1.2, "vCPU_hours": 0.057, "longest_run": "Our DFT code, r²SCAN+D3 relaxation (2 atoms, 6,912 k-points, 3 steps): 13 s on 4 vCPUs (Intel Xeon)"}, {"method": "r²SCAN+D4", "program": "our DFT code", "notes": ["Its formation energy is from hcp Sc (space group P6_3/mmc, ferromagnetic in r²SCAN+D4, unlike the real metal; the moments lower it by about 40 meV per atom) and fcc Rh (space group Fm-3m)."], "values": {"formation energy": -1.071}, "minus_measured": {"formation energy": -0.092}, "volume_above_measured_percent": -0.5, "vCPU_hours": 0.042, "longest_run": "Our DFT code, r²SCAN+D4 relaxation (2 atoms, 6,912 k-points, 4 steps): 9 s on 4 vCPUs (Intel Xeon)"}, {"method": "r²SCAN+rVV10", "program": "our DFT code", "notes": ["Its formation energy is from hcp Sc (space group P6_3/mmc, ferromagnetic in r²SCAN+rVV10, unlike the real metal; the moments lower it by about 40 meV per atom) and fcc Rh (space group Fm-3m)."], "values": {"formation energy": -1.065, "cohesive energy": 6.08}, "minus_measured": {"formation energy": -0.086, "cohesive energy": 0.26}, "volume_above_measured_percent": -0.4, "vCPU_hours": 0.042, "longest_run": "Our DFT code, r²SCAN+rVV10 relaxation (2 atoms, 6,912 k-points, 4 steps): 9 s on 4 vCPUs (Intel Xeon)"}, {"method": "SCAN", "program": "VASP 6.6.1", "notes": ["Its formation energy is from hcp Sc (space group P6_3/mmc, ferromagnetic in SCAN, unlike the real metal) and fcc Rh (space group Fm-3m)."], "values": {"formation energy": -1.156}, "minus_measured": {"formation energy": -0.177}, "volume_above_measured_percent": -0.6}], "hybrid functionals": [{"method": "B3LYP", "program": "our DFT code", "notes": ["Its formation energy is from hcp Sc (space group P6_3/mmc, ferromagnetic in the lowest state that our search found in B3LYP, unlike the real metal) and fcc Rh (space group Fm-3m)."], "values": {"formation energy": -1.33}, "minus_measured": {"formation energy": -0.351}, "volume_above_measured_percent": 3.3, "vCPU_hours": 1.0, "longest_run": "Our DFT code, B3LYP relaxation (2 atoms, 1,372 k-points, 5 steps): 82 s on 16 vCPUs (AMD EPYC)"}, {"method": "HSE06", "program": "our DFT code", "notes": ["Its formation energy is from hcp Sc (space group P6_3/mmc, ferromagnetic in the lowest state that our search found in HSE06, unlike the real metal; the moments lower it by about 60 meV per atom) and fcc Rh (space group Fm-3m)."], "values": {"formation energy": -1.237}, "minus_measured": {"formation energy": -0.258}, "volume_above_measured_percent": 0.2, "vCPU_hours": 0.86, "longest_run": "Our DFT code, HSE06 relaxation (2 atoms, 1,372 k-points, 4 steps): 87 s on 16 vCPUs (AMD EPYC)"}, {"method": "HSE06", "program": "VASP 6.6.1", "values": {"formation energy": -1.214}, "minus_measured": {"formation energy": -0.235}, "volume_above_measured_percent": 0.1, "notes_on_the_results": {"notes": ["Its formation energy is from hcp Sc (space group P6_3/mmc, ferromagnetic in the lowest state that our search found in HSE06, unlike the real metal; the moments lower it by about 60 meV per atom) and fcc Rh (space group Fm-3m, ferromagnetic in the lowest state that our search found in HSE06, unlike the real metal)."]}}, {"method": "HSE06+D3", "program": "our DFT code", "notes": ["Its formation energy is from hcp Sc (space group P6_3/mmc, ferromagnetic in the lowest state that our search found in HSE06+D3, unlike the real metal; the moments lower it by about 60 meV per atom) and fcc Rh (space group Fm-3m)."], "values": {"formation energy": -1.303}, "minus_measured": {"formation energy": -0.324}, "volume_above_measured_percent": -4.7, "vCPU_hours": 1.1, "longest_run": "Our DFT code, HSE06+D3 relaxation (2 atoms, 1,372 k-points, 5 steps): 1.9 min on 16 vCPUs (Intel Xeon)"}, {"method": "HSEsol", "program": "our DFT code", "notes": ["Its formation energy is from hcp Sc (space group P6_3/mmc, ferromagnetic in the lowest state that our search found in HSEsol, unlike the real metal) and fcc Rh (space group Fm-3m)."], "values": {"formation energy": -1.248}, "minus_measured": {"formation energy": -0.269}, "volume_above_measured_percent": -2.5, "vCPU_hours": 1.8, "longest_run": "Our DFT code, HSEsol single point (2 atoms, 1,372 k-points, spin-polarised): 2.3 min on 16 vCPUs (AMD EPYC)"}, {"method": "PBE0", "program": "our DFT code", "notes": ["Its formation energy is from hcp Sc (space group P6_3/mmc, ferromagnetic in the lowest state that our search found in PBE0, unlike the real metal) and fcc Rh (space group Fm-3m)."], "values": {"formation energy": -1.27}, "minus_measured": {"formation energy": -0.291}, "volume_above_measured_percent": 0.2, "vCPU_hours": 2.8, "longest_run": "Our DFT code, PBE0 single point (2 atoms, 1,372 k-points, spin-polarised): 6.7 min on 16 vCPUs (AMD EPYC)"}, {"method": "r²SCAN0", "program": "our DFT code", "notes": ["Its formation energy is from hcp Sc (space group P6_3/mmc, ferromagnetic in the lowest state that our search found in r²SCAN0, unlike the real metal) and fcc Rh (space group Fm-3m)."], "values": {"formation energy": -1.329}, "minus_measured": {"formation energy": -0.35}, "volume_above_measured_percent": -0.7, "vCPU_hours": 1.5, "longest_run": "Our DFT code, r²SCAN0 single point (2 atoms, 1,372 k-points, spin-polarised): 2.3 min on 16 vCPUs (Intel Xeon)"}, {"method": "r²SCANh", "program": "our DFT code", "notes": ["Its formation energy is from hcp Sc (space group P6_3/mmc, ferromagnetic in the lowest state that our search found in r²SCANh, unlike the real metal; the moments lower it by about 75 meV per atom) and fcc Rh (space group Fm-3m)."], "values": {"formation energy": -1.179}, "minus_measured": {"formation energy": -0.2}, "volume_above_measured_percent": 0.0, "vCPU_hours": 2.7, "longest_run": "Our DFT code, r²SCANh relaxation (2 atoms, 1,372 k-points, 4 steps): 4.8 min on 16 vCPUs (AMD EPYC)"}], "the RPA": [{"method": "RPA", "program": "VASP 6.6.1", "structure_from": "r²SCAN", "uncertainty_of_the_calculation": {"formation energy": 0.04, "cohesive energy": 0.19}, "notes": ["The RPA's orbitals, r²SCAN's and not PBEsol's, were chosen here partly because they matched measured energies and volumes slightly better, in tests that may have included this crystal."], "values": {"formation energy": -1.03, "cohesive energy": 5.82}, "minus_measured": {"formation energy": -0.05, "cohesive energy": 0.0}}]}, "without_a_value": [{"methods": ["r²SCAN-L in VASP"], "why": "Our set-up doesn't run it."}, {"methods": ["OFR2 in VASP"], "why": "Our set-up doesn't run it."}, {"methods": ["AFQMC on cohesion, on r²SCAN in our DFT code"], "why": "Our set-up doesn't run it: As it's set up here, AFQMC walks closed shells at one k-point, so it takes only an insulator without moments, and this crystal isn't one."}, {"methods": ["diffusion Monte Carlo on cohesion, on r²SCAN in our DFT code"], "why": "Our set-up doesn't run it: As it's set up here, diffusion Monte Carlo takes only an insulator without moments, and this crystal isn't one."}]}